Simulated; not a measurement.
{"formula": "TiRu", "space_group": "Pm-3m", "property": "cell", "units": {"volume": "Å³ per atom", "a": "Å"}, "notes": ["The measured volume is a single paper's, mostly at room temperature, and other papers' can differ from it by 1 or 2%.", "A calculated cell leaves out zero-point and thermal expansion, unless its method names them.", "The starting structure is a measured one from the Crystallography Open Database, with 2 atoms in the primitive cell.", "A method without structure_from relaxed the crystal itself. Its time sums all of its runs on this crystal, with any search of magnetic orders. A method with structure_from starts from that ground state, whose runs its time leaves out, and so does one with relaxed_again_from, which then relaxes the crystal by its own method. Runs on elements and free atoms, which many crystals share, are mostly left out too. Machines differ, so like runs' times can differ severalfold. K-points are counted before symmetry."], "measured": [{"quantity": "volume", "value": 14.47, "conditions": "at an unlisted temperature", "source": "Russian Metallurgy, page 155, 1973; COD 1537946"}, {"quantity": "a", "value": 3.07, "conditions": "at an unlisted temperature", "source": "Russian Metallurgy, page 155, 1973; COD 1537946"}], "calculated": {"learned potentials": [{"method": "MACE-MPA-0 (a learned potential that was trained on PBE), at its own relaxed structure and not DFT's", "program": "UPET 0.3.1; MACE 0.3.16; ASE 3.30", "calculation": "a look by learned potentials", "values": {"volume": 14.56}, "minus_measured": {"volume": 0.09}, "vCPU_hours": 0.15, "longest_run": "The learned potentials MACE-MPA-0, PET-MAD, PET-OMat and PET-OMATPES, relaxation in each (2 atoms): 41 s on 4 vCPUs (AMD EPYC)", "time_is_shared_with": ["PET-MAD", "PET-OMATPES", "PET-OMat"]}, {"method": "PET-MAD (a learned potential that was trained on r²SCAN), at its own relaxed structure and not DFT's", "program": "UPET 0.3.1; MACE 0.3.16; ASE 3.30", "calculation": "a look by learned potentials", "values": {"volume": 14.52}, "minus_measured": {"volume": 0.05}, "vCPU_hours": 0.15, "longest_run": "The learned potentials MACE-MPA-0, PET-MAD, PET-OMat and PET-OMATPES, relaxation in each (2 atoms): 41 s on 4 vCPUs (AMD EPYC)", "time_is_shared_with": ["PET-OMATPES", "PET-OMat", "MACE-MPA-0"]}, {"method": "PET-OMat (a learned potential that was trained on PBE), at its own relaxed structure and not DFT's", "program": "UPET 0.3.1; MACE 0.3.16; ASE 3.30", "calculation": "a look by learned potentials", "values": {"volume": 14.62}, "minus_measured": {"volume": 0.15}, "vCPU_hours": 0.15, "longest_run": "The learned potentials MACE-MPA-0, PET-MAD, PET-OMat and PET-OMATPES, relaxation in each (2 atoms): 41 s on 4 vCPUs (AMD EPYC)", "time_is_shared_with": ["PET-MAD", "PET-OMATPES", "MACE-MPA-0"]}, {"method": "PET-OMATPES (a learned potential that was trained on r²SCAN), at its own relaxed structure and not DFT's", "program": "UPET 0.3.1; MACE 0.3.16; ASE 3.30", "calculation": "a look by learned potentials", "values": {"volume": 14.45}, "minus_measured": {"volume": -0.02}, "vCPU_hours": 0.15, "longest_run": "The learned potentials MACE-MPA-0, PET-MAD, PET-OMat and PET-OMATPES, relaxation in each (2 atoms): 41 s on 4 vCPUs (AMD EPYC)", "time_is_shared_with": ["PET-MAD", "PET-OMat", "MACE-MPA-0"]}], "the local density approximation": [{"method": "LDA", "program": "our DFT code", "values": {"volume": 13.78, "a": 3.021}, "minus_measured": {"volume": -0.69, "a": -0.049}, "volume_above_measured_percent": -4.7, "vCPU_hours": 0.024, "longest_run": "Our DFT code, LDA relaxation (2 atoms, 8,788 k-points, 4 steps): 5 s on 4 vCPUs (AMD EPYC)"}], "GGAs": [{"method": "AM05", "program": "VASP 6.6.1", "values": {"volume": 14.08, "a": 3.042}, "minus_measured": {"volume": -0.39, "a": -0.028}, "volume_above_measured_percent": -2.7}, {"method": "BLYP", "program": "our DFT code", "values": {"volume": 15.16, "a": 3.118}, "minus_measured": {"volume": 0.69, "a": 0.048}, "volume_above_measured_percent": 4.8, "vCPU_hours": 0.024, "longest_run": "Our DFT code, BLYP relaxation (2 atoms, 3,456 k-points, 5 steps): 4 s on 4 vCPUs (Intel Xeon)"}, {"method": "PBE", "program": "VASP 6.6.1", "values": {"volume": 14.62, "a": 3.081}, "minus_measured": {"volume": 0.15, "a": 0.011}, "volume_above_measured_percent": 1.1}, {"method": "PBE", "program": "our DFT code", "values": {"volume": 14.63, "a": 3.081}, "minus_measured": {"volume": 0.16, "a": 0.011}, "volume_above_measured_percent": 1.1, "vCPU_hours": 0.026, "longest_run": "Our DFT code, PBE relaxation (2 atoms, 6,750 k-points, 4 steps): 5 s on 4 vCPUs (Intel Xeon)"}, {"method": "PBEsol", "program": "our DFT code", "values": {"volume": 14.12, "a": 3.046}, "minus_measured": {"volume": -0.35, "a": -0.024}, "volume_above_measured_percent": -2.4, "vCPU_hours": 0.03, "longest_run": "Our DFT code, PBEsol relaxation (2 atoms, 8,788 k-points, 5 steps): 8 s on 4 vCPUs (Intel Xeon)"}, {"method": "PBEsol", "program": "VASP 6.6.1", "values": {"volume": 14.13, "a": 3.046}, "minus_measured": {"volume": -0.34, "a": -0.024}, "volume_above_measured_percent": -2.3}, {"method": "revPBE", "program": "our DFT code", "values": {"volume": 14.83, "a": 3.096}, "minus_measured": {"volume": 0.36, "a": 0.026}, "volume_above_measured_percent": 2.5, "vCPU_hours": 0.026, "longest_run": "Our DFT code, revPBE relaxation (2 atoms, 3,456 k-points, 5 steps): 5 s on 4 vCPUs (Intel Xeon)"}, {"method": "RPBE", "program": "our DFT code", "values": {"volume": 14.91, "a": 3.101}, "minus_measured": {"volume": 0.44, "a": 0.031}, "volume_above_measured_percent": 3.1, "vCPU_hours": 0.027, "longest_run": "Our DFT code, RPBE relaxation (2 atoms, 6,750 k-points, 4 steps): 6 s on 4 vCPUs (Intel Xeon)"}], "GGAs with dispersion forces": [{"method": "BEEF-vdW", "program": "VASP 6.6.1", "values": {"volume": 14.7, "a": 3.087}, "minus_measured": {"volume": 0.23, "a": 0.017}, "volume_above_measured_percent": 1.6}, {"method": "optB86b-vdW", "program": "VASP 6.6.1", "values": {"volume": 14.34, "a": 3.061}, "minus_measured": {"volume": -0.13, "a": -0.009}, "volume_above_measured_percent": -0.9}, {"method": "optB88-vdW", "program": "VASP 6.6.1", "values": {"volume": 14.54, "a": 3.075}, "minus_measured": {"volume": 0.07, "a": 0.005}, "volume_above_measured_percent": 0.5}, {"method": "PBE+D3", "program": "our DFT code", "values": {"volume": 14.13, "a": 3.046}, "minus_measured": {"volume": -0.34, "a": -0.024}, "volume_above_measured_percent": -2.3, "vCPU_hours": 0.029, "longest_run": "Our DFT code, PBE+D3 relaxation (2 atoms, 8,788 k-points, 5 steps): 6 s on 4 vCPUs (Intel Xeon)"}, {"method": "rev-vdW-DF2", "program": "VASP 6.6.1", "values": {"volume": 14.36, "a": 3.063}, "minus_measured": {"volume": -0.11, "a": -0.007}, "volume_above_measured_percent": -0.7}, {"method": "revPBE+D3", "program": "our DFT code", "values": {"volume": 13.89, "a": 3.029}, "minus_measured": {"volume": -0.58, "a": -0.041}, "volume_above_measured_percent": -4.0, "vCPU_hours": 0.028, "longest_run": "Our DFT code, revPBE+D3 relaxation (2 atoms, 8,788 k-points, 5 steps): 5 s on 4 vCPUs (AMD EPYC)"}, {"method": "rVV10", "program": "VASP 6.6.1", "values": {"volume": 14.88, "a": 3.099}, "minus_measured": {"volume": 0.41, "a": 0.029}, "volume_above_measured_percent": 2.9}, {"method": "vdW-DF-cx", "program": "VASP 6.6.1", "values": {"volume": 14.19, "a": 3.05}, "minus_measured": {"volume": -0.28, "a": -0.02}, "volume_above_measured_percent": -1.9}, {"method": "vdW-DF2", "program": "VASP 6.6.1", "values": {"volume": 15.5, "a": 3.142}, "minus_measured": {"volume": 1.03, "a": 0.072}, "volume_above_measured_percent": 7.2}, {"method": "vdW-DF3-opt2", "program": "VASP 6.6.1", "values": {"volume": 14.32, "a": 3.059}, "minus_measured": {"volume": -0.15, "a": -0.011}, "volume_above_measured_percent": -1.0}], "meta-GGAs": [{"method": "LAK", "program": "VASP 6.6.1", "values": {"volume": 14.97, "a": 3.105}, "minus_measured": {"volume": 0.5, "a": 0.035}, "volume_above_measured_percent": 3.4}, {"method": "MS2", "program": "VASP 6.6.1", "values": {"volume": 14.35, "a": 3.061}, "minus_measured": {"volume": -0.12, "a": -0.009}, "volume_above_measured_percent": -0.8}, {"method": "OFR2", "program": "VASP 6.6.1", "values": {"volume": 14.24, "a": 3.054}, "minus_measured": {"volume": -0.23, "a": -0.016}, "volume_above_measured_percent": -1.5}, {"method": "revTPSS", "program": "VASP 6.6.1", "values": {"volume": 14.24, "a": 3.054}, "minus_measured": {"volume": -0.23, "a": -0.016}, "volume_above_measured_percent": -1.5}, {"method": "r²SCAN", "program": "our DFT code", "values": {"volume": 14.42, "a": 3.066}, "minus_measured": {"volume": -0.05, "a": -0.004}, "volume_above_measured_percent": -0.4, "vCPU_hours": 0.042, "longest_run": "Our DFT code, r²SCAN relaxation (2 atoms, 6,750 k-points, 4 steps): 8 s on 4 vCPUs (AMD EPYC)"}, {"method": "r²SCAN", "program": "VASP 6.6.1", "values": {"volume": 14.41, "a": 3.066}, "minus_measured": {"volume": -0.06, "a": -0.004}, "volume_above_measured_percent": -0.4}, {"method": "r²SCAN", "program": "ABINIT 10.8.3", "values": {"volume": 14.5, "a": 3.072}, "minus_measured": {"volume": 0.03, "a": 0.002}, "volume_above_measured_percent": 0.2}, {"method": "r²SCAN+D3", "program": "our DFT code", "values": {"volume": 14.2, "a": 3.051}, "minus_measured": {"volume": -0.27, "a": -0.019}, "volume_above_measured_percent": -1.9, "vCPU_hours": 0.032, "longest_run": "Our DFT code, r²SCAN+D3 relaxation (2 atoms, 8,788 k-points, 4 steps): 9 s on 4 vCPUs (Intel Xeon)"}, {"method": "r²SCAN+D4", "program": "our DFT code", "values": {"volume": 14.34, "a": 3.061}, "minus_measured": {"volume": -0.13, "a": -0.009}, "volume_above_measured_percent": -0.9, "vCPU_hours": 0.028, "longest_run": "Our DFT code, r²SCAN+D4 relaxation (2 atoms, 6,750 k-points, 5 steps): 5 s on 4 vCPUs (AMD EPYC)"}, {"method": "r²SCAN+rVV10", "program": "our DFT code", "values": {"volume": 14.3, "a": 3.058}, "minus_measured": {"volume": -0.17, "a": -0.012}, "volume_above_measured_percent": -1.1, "vCPU_hours": 0.027, "longest_run": "Our DFT code, r²SCAN+rVV10 relaxation (2 atoms, 6,750 k-points, 4 steps): 6 s on 4 vCPUs (Intel Xeon)"}, {"method": "r²SCAN-L", "program": "VASP 6.6.1", "values": {"volume": 14.55, "a": 3.076}, "minus_measured": {"volume": 0.08, "a": 0.006}, "volume_above_measured_percent": 0.6}, {"method": "SCAN", "program": "VASP 6.6.1", "values": {"volume": 14.29, "a": 3.057}, "minus_measured": {"volume": -0.18, "a": -0.013}, "volume_above_measured_percent": -1.3}], "hybrid functionals": [{"method": "B3LYP", "program": "our DFT code", "values": {"volume": 14.7, "a": 3.086}, "minus_measured": {"volume": 0.23, "a": 0.016}, "volume_above_measured_percent": 1.6, "vCPU_hours": 1.1, "longest_run": "Our DFT code, B3LYP relaxation (2 atoms, 1,458 k-points, 5 steps): 92 s on 16 vCPUs (AMD EPYC)"}, {"method": "HSE06", "program": "our DFT code", "values": {"volume": 14.25, "a": 3.055}, "minus_measured": {"volume": -0.22, "a": -0.015}, "volume_above_measured_percent": -1.5, "vCPU_hours": 0.91, "longest_run": "Our DFT code, HSE06 relaxation (2 atoms, 1,458 k-points, 4 steps): 88 s on 16 vCPUs (Intel Xeon)"}, {"method": "HSE06", "program": "VASP 6.6.1", "values": {"volume": 14.28, "a": 3.057}, "minus_measured": {"volume": -0.19, "a": -0.013}, "volume_above_measured_percent": -1.3}, {"method": "HSE06+D3", "program": "our DFT code", "values": {"volume": 13.66, "a": 3.012}, "minus_measured": {"volume": -0.81, "a": -0.058}, "volume_above_measured_percent": -5.6, "vCPU_hours": 0.86, "longest_run": "Our DFT code, HSE06+D3 relaxation (2 atoms, 1,458 k-points, 5 steps): 88 s on 16 vCPUs (AMD EPYC)"}, {"method": "HSEsol", "program": "our DFT code", "values": {"volume": 13.94, "a": 3.032}, "minus_measured": {"volume": -0.53, "a": -0.038}, "volume_above_measured_percent": -3.7, "vCPU_hours": 1.0, "longest_run": "Our DFT code, HSEsol relaxation (2 atoms, 1,458 k-points, 5 steps): 2.0 min on 16 vCPUs (AMD EPYC)"}, {"method": "PBE0", "program": "our DFT code", "values": {"volume": 14.28, "a": 3.056}, "minus_measured": {"volume": -0.19, "a": -0.014}, "volume_above_measured_percent": -1.3, "vCPU_hours": 2.0, "longest_run": "Our DFT code, PBE0 relaxation (2 atoms, 1,458 k-points, 4 steps): 3.6 min on 16 vCPUs (Intel Xeon)"}, {"method": "r²SCAN0", "program": "our DFT code", "values": {"volume": 14.22, "a": 3.053}, "minus_measured": {"volume": -0.25, "a": -0.017}, "volume_above_measured_percent": -1.7, "vCPU_hours": 2.0, "longest_run": "Our DFT code, r²SCAN0 single point (2 atoms, 1,458 k-points, spin-polarised): 4.0 min on 16 vCPUs (Intel Xeon)"}, {"method": "r²SCANh", "program": "our DFT code", "values": {"volume": 14.3, "a": 3.058}, "minus_measured": {"volume": -0.17, "a": -0.012}, "volume_above_measured_percent": -1.1, "vCPU_hours": 1.1, "longest_run": "Our DFT code, r²SCANh relaxation (2 atoms, 1,458 k-points, 4 steps): 1.9 min on 16 vCPUs (AMD EPYC)"}]}}